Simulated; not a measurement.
{"formula": "ZnSb", "space_group": "Pbca", "property": "stiffness", "units": {"bulk modulus": "GPa", "isotropic shear modulus": "GPa", "isotropic Young's modulus": "GPa", "elastic constant C₁₁": "GPa", "elastic constant C₁₂": "GPa", "elastic constant C₁₃": "GPa", "elastic constant C₃₃": "GPa", "elastic constant C₄₄": "GPa", "elastic constant C₆₆": "GPa"}, "notes": ["Crystals usually soften as they warm, so a modulus that is measured at room temperature tends to lie below the true one at 0 K.", "The starting structure is a measured one from the Crystallography Open Database, with 16 atoms in the primitive cell.", "A method without structure_from relaxed the crystal itself. Its time sums all of its runs on this crystal, with any search of magnetic orders. A method with structure_from starts from that ground state, whose runs its time leaves out, and so does one with relaxed_again_from, which then relaxes the crystal by its own method. Runs on elements and free atoms, which many crystals share, are mostly left out too. Machines differ, so like runs' times can differ severalfold. K-points are counted before symmetry."], "measured": [{"quantity": "bulk modulus", "value": 54.8, "conditions": "roughly, at 300 K, from ultrasonic elastic constants", "source": "assessed by Jund et al., arXiv:1207.1670, 2012"}, {"quantity": "isotropic shear modulus", "value": 32.2, "conditions": "at 300 K, from ultrasonic elastic constants", "source": "assessed by Jund et al., arXiv:1207.1670, 2012"}, {"quantity": "isotropic Young's modulus", "value": 80.6, "conditions": "at 300 K, from ultrasonic elastic constants", "source": "assessed by Jund et al., arXiv:1207.1670, 2012"}, {"quantity": "isotropic Poisson's ratio", "value": 0.253, "conditions": "at 300 K, from ultrasonic elastic constants", "source": "assessed by Jund et al., arXiv:1207.1670, 2012"}, {"quantity": "elastic constant C₁₁", "value": 92.4, "conditions": "at 300 K, by resonant ultrasound spectroscopy", "source": "quoted by Jund et al., arXiv:1207.1670, 2012", "remark": "In this crystal's measurements, a, b and c should be those of about 6.22, 7.74 and 8.12 Å. They haven't been renamed to suit the calculated cell, which may name its axes otherwise, as may the papers."}, {"quantity": "elastic constant C₁₂", "value": 32.9, "conditions": "at 300 K, by resonant ultrasound spectroscopy", "source": "quoted by Jund et al., arXiv:1207.1670, 2012", "remark": "In this crystal's measurements, a, b and c should be those of about 6.22, 7.74 and 8.12 Å. They haven't been renamed to suit the calculated cell, which may name its axes otherwise, as may the papers."}, {"quantity": "elastic constant C₁₃", "value": 38.4, "conditions": "at 300 K, by resonant ultrasound spectroscopy", "source": "quoted by Jund et al., arXiv:1207.1670, 2012", "remark": "In this crystal's measurements, a, b and c should be those of about 6.22, 7.74 and 8.12 Å. They haven't been renamed to suit the calculated cell, which may name its axes otherwise, as may the papers."}, {"quantity": "elastic constant C₃₃", "value": 93.6, "conditions": "at 300 K, by resonant ultrasound spectroscopy", "source": "quoted by Jund et al., arXiv:1207.1670, 2012", "remark": "In this crystal's measurements, a, b and c should be those of about 6.22, 7.74 and 8.12 Å. They haven't been renamed to suit the calculated cell, which may name its axes otherwise, as may the papers."}, {"quantity": "elastic constant C₄₄", "value": 21.6, "conditions": "at 300 K, by resonant ultrasound spectroscopy", "source": "quoted by Jund et al., arXiv:1207.1670, 2012", "remark": "In this crystal's measurements, a, b and c should be those of about 6.22, 7.74 and 8.12 Å. They haven't been renamed to suit the calculated cell, which may name its axes otherwise, as may the papers."}, {"quantity": "elastic constant C₆₆", "value": 36, "conditions": "at 300 K, by resonant ultrasound spectroscopy", "source": "quoted by Jund et al., arXiv:1207.1670, 2012", "remark": "In this crystal's measurements, a, b and c should be those of about 6.22, 7.74 and 8.12 Å. They haven't been renamed to suit the calculated cell, which may name its axes otherwise, as may the papers."}], "calculated": {"the local density approximation": [{"method": "LDA", "program": "our DFT code", "structure_from": "LDA", "calculation": "small strains", "values": {"bulk modulus": 61.9, "isotropic shear modulus": 34.9, "isotropic Young's modulus": 88.0, "isotropic Poisson's ratio": 0.263, "elastic constant C₁₁": 108, "elastic constant C₁₂": 37.6, "elastic constant C₁₃": 38.7, "elastic constant C₃₃": 107, "elastic constant C₄₄": 21.8, "elastic constant C₆₆": 37.3}, "details": {"elastic constant C₁₁": "with a, b and c as the axes of 6.09, 7.57 and 7.97 Å", "elastic constant C₁₂": "with a, b and c as the axes of 6.09, 7.57 and 7.97 Å", "elastic constant C₁₃": "with a, b and c as the axes of 6.09, 7.57 and 7.97 Å", "elastic constant C₃₃": "with a, b and c as the axes of 6.09, 7.57 and 7.97 Å", "elastic constant C₄₄": "with a, b and c as the axes of 6.09, 7.57 and 7.97 Å", "elastic constant C₆₆": "with a, b and c as the axes of 6.09, 7.57 and 7.97 Å"}, "minus_measured": {"bulk modulus": 7.1, "isotropic shear modulus": 2.7, "isotropic Young's modulus": 7.4, "isotropic Poisson's ratio": 0.01, "elastic constant C₁₁": 16, "elastic constant C₁₂": 4.7, "elastic constant C₁₃": 0.3, "elastic constant C₃₃": 13, "elastic constant C₄₄": 0.2, "elastic constant C₆₆": 1.3}, "vCPU_hours": 4.1, "longest_run": "Our DFT code, LDA relaxation in a fixed cell for the elastic constants (16 atoms, 891 k-points, 6 steps): 3.7 min on 16 vCPUs (AMD EPYC)"}], "GGAs": [{"method": "AM05", "program": "VASP 6.6.1", "structure_from": "AM05", "calculation": "small strains", "values": {"bulk modulus": 53.5, "isotropic shear modulus": 31.4, "isotropic Young's modulus": 78.8, "isotropic Poisson's ratio": 0.254, "elastic constant C₁₁": 94.3, "elastic constant C₁₂": 32.5, "elastic constant C₁₃": 32.2, "elastic constant C₃₃": 94.4, "elastic constant C₄₄": 20.1, "elastic constant C₆₆": 33.6}, "details": {"elastic constant C₁₁": "with a, b and c as the axes of 6.16, 7.69 and 8.08 Å", "elastic constant C₁₂": "with a, b and c as the axes of 6.16, 7.69 and 8.08 Å", "elastic constant C₁₃": "with a, b and c as the axes of 6.16, 7.69 and 8.08 Å", "elastic constant C₃₃": "with a, b and c as the axes of 6.16, 7.69 and 8.08 Å", "elastic constant C₄₄": "with a, b and c as the axes of 6.16, 7.69 and 8.08 Å", "elastic constant C₆₆": "with a, b and c as the axes of 6.16, 7.69 and 8.08 Å"}, "minus_measured": {"bulk modulus": -1.3, "isotropic shear modulus": -0.8, "isotropic Young's modulus": -1.8, "isotropic Poisson's ratio": 0.001, "elastic constant C₁₁": 1.9, "elastic constant C₁₂": -0.4, "elastic constant C₁₃": -6.2, "elastic constant C₃₃": 0.8, "elastic constant C₄₄": -1.5, "elastic constant C₆₆": -2.4}}, {"method": "BLYP", "program": "our DFT code", "structure_from": "BLYP", "calculation": "small strains", "values": {"bulk modulus": 35.2, "isotropic shear modulus": 23.5, "isotropic Young's modulus": 57.7, "isotropic Poisson's ratio": 0.227, "elastic constant C₁₁": 55.6, "elastic constant C₁₂": 22.0, "elastic constant C₁₃": 22.7, "elastic constant C₃₃": 65.2, "elastic constant C₄₄": 19.4, "elastic constant C₆₆": 24.5}, "details": {"elastic constant C₁₁": "with a, b and c as the axes of 6.53, 7.99 and 8.44 Å", "elastic constant C₁₂": "with a, b and c as the axes of 6.53, 7.99 and 8.44 Å", "elastic constant C₁₃": "with a, b and c as the axes of 6.53, 7.99 and 8.44 Å", "elastic constant C₃₃": "with a, b and c as the axes of 6.53, 7.99 and 8.44 Å", "elastic constant C₄₄": "with a, b and c as the axes of 6.53, 7.99 and 8.44 Å", "elastic constant C₆₆": "with a, b and c as the axes of 6.53, 7.99 and 8.44 Å"}, "minus_measured": {"bulk modulus": -19.6, "isotropic shear modulus": -8.7, "isotropic Young's modulus": -22.9, "isotropic Poisson's ratio": -0.026, "elastic constant C₁₁": -36.8, "elastic constant C₁₂": -10.9, "elastic constant C₁₃": -15.7, "elastic constant C₃₃": -28.4, "elastic constant C₄₄": -2.2, "elastic constant C₆₆": -11.5}, "vCPU_hours": 4.7, "longest_run": "Our DFT code, BLYP relaxation in a fixed cell for the elastic constants (16 atoms, 792 k-points, 5 steps): 5.0 min on 16 vCPUs (AMD EPYC)"}, {"method": "PBE", "program": "our DFT code", "structure_from": "PBE", "calculation": "small strains", "values": {"bulk modulus": 47.4, "isotropic shear modulus": 28.4, "isotropic Young's modulus": 70.9, "isotropic Poisson's ratio": 0.251, "elastic constant C₁₁": 81.1, "elastic constant C₁₂": 29.4, "elastic constant C₁₃": 29.0, "elastic constant C₃₃": 84.8, "elastic constant C₄₄": 19.1, "elastic constant C₆₆": 30.1}, "details": {"elastic constant C₁₁": "with a, b and c as the axes of 6.28, 7.82 and 8.21 Å", "elastic constant C₁₂": "with a, b and c as the axes of 6.28, 7.82 and 8.21 Å", "elastic constant C₁₃": "with a, b and c as the axes of 6.28, 7.82 and 8.21 Å", "elastic constant C₃₃": "with a, b and c as the axes of 6.28, 7.82 and 8.21 Å", "elastic constant C₄₄": "with a, b and c as the axes of 6.28, 7.82 and 8.21 Å", "elastic constant C₆₆": "with a, b and c as the axes of 6.28, 7.82 and 8.21 Å"}, "minus_measured": {"bulk modulus": -7.4, "isotropic shear modulus": -3.8, "isotropic Young's modulus": -9.7, "isotropic Poisson's ratio": -0.002, "elastic constant C₁₁": -11.3, "elastic constant C₁₂": -3.5, "elastic constant C₁₃": -9.4, "elastic constant C₃₃": -8.8, "elastic constant C₄₄": -2.5, "elastic constant C₆₆": -5.9}, "vCPU_hours": 5.3, "longest_run": "Our DFT code, PBE relaxation in a fixed cell for the elastic constants (16 atoms, 891 k-points, 6 steps): 5.7 min on 16 vCPUs (Intel Xeon)"}, {"method": "PBEsol", "program": "our DFT code", "structure_from": "PBEsol", "calculation": "small strains", "values": {"bulk modulus": 56.6, "isotropic shear modulus": 31.7, "isotropic Young's modulus": 80.1, "isotropic Poisson's ratio": 0.264, "elastic constant C₁₁": 98.2, "elastic constant C₁₂": 35.0, "elastic constant C₁₃": 35.4, "elastic constant C₃₃": 98.3, "elastic constant C₄₄": 19.8, "elastic constant C₆₆": 34.1}, "details": {"elastic constant C₁₁": "with a, b and c as the axes of 6.15, 7.67 and 8.06 Å", "elastic constant C₁₂": "with a, b and c as the axes of 6.15, 7.67 and 8.06 Å", "elastic constant C₁₃": "with a, b and c as the axes of 6.15, 7.67 and 8.06 Å", "elastic constant C₃₃": "with a, b and c as the axes of 6.15, 7.67 and 8.06 Å", "elastic constant C₄₄": "with a, b and c as the axes of 6.15, 7.67 and 8.06 Å", "elastic constant C₆₆": "with a, b and c as the axes of 6.15, 7.67 and 8.06 Å"}, "minus_measured": {"bulk modulus": 1.8, "isotropic shear modulus": -0.5, "isotropic Young's modulus": -0.5, "isotropic Poisson's ratio": 0.011, "elastic constant C₁₁": 5.8, "elastic constant C₁₂": 2.1, "elastic constant C₁₃": -3.0, "elastic constant C₃₃": 4.7, "elastic constant C₄₄": -1.8, "elastic constant C₆₆": -1.9}, "vCPU_hours": 4.9, "longest_run": "Our DFT code, PBEsol relaxation in a fixed cell for the elastic constants (16 atoms, 891 k-points, 6 steps): 4.4 min on 16 vCPUs (AMD EPYC)"}, {"method": "revPBE", "program": "our DFT code", "structure_from": "revPBE", "calculation": "small strains", "values": {"bulk modulus": 43.0, "isotropic shear modulus": 26.7, "isotropic Young's modulus": 66.3, "isotropic Poisson's ratio": 0.243, "elastic constant C₁₁": 73.5, "elastic constant C₁₂": 26.8, "elastic constant C₁₃": 25.9, "elastic constant C₃₃": 78.2, "elastic constant C₄₄": 18.6, "elastic constant C₆₆": 28.2}, "details": {"elastic constant C₁₁": "with a, b and c as the axes of 6.34, 7.89 and 8.29 Å", "elastic constant C₁₂": "with a, b and c as the axes of 6.34, 7.89 and 8.29 Å", "elastic constant C₁₃": "with a, b and c as the axes of 6.34, 7.89 and 8.29 Å", "elastic constant C₃₃": "with a, b and c as the axes of 6.34, 7.89 and 8.29 Å", "elastic constant C₄₄": "with a, b and c as the axes of 6.34, 7.89 and 8.29 Å", "elastic constant C₆₆": "with a, b and c as the axes of 6.34, 7.89 and 8.29 Å"}, "minus_measured": {"bulk modulus": -11.8, "isotropic shear modulus": -5.5, "isotropic Young's modulus": -14.3, "isotropic Poisson's ratio": -0.01, "elastic constant C₁₁": -18.9, "elastic constant C₁₂": -6.1, "elastic constant C₁₃": -12.5, "elastic constant C₃₃": -15.4, "elastic constant C₄₄": -3.0, "elastic constant C₆₆": -7.8}, "vCPU_hours": 4.1, "longest_run": "Our DFT code, revPBE relaxation in a fixed cell for the elastic constants (16 atoms, 792 k-points, 6 steps): 3.8 min on 16 vCPUs (AMD EPYC)"}, {"method": "RPBE", "program": "our DFT code", "structure_from": "RPBE", "calculation": "small strains", "values": {"bulk modulus": 41.4, "isotropic shear modulus": 26.0, "isotropic Young's modulus": 64.6, "isotropic Poisson's ratio": 0.24, "elastic constant C₁₁": 70.5, "elastic constant C₁₂": 25.7, "elastic constant C₁₃": 24.8, "elastic constant C₃₃": 75.8, "elastic constant C₄₄": 18.4, "elastic constant C₆₆": 27.5}, "details": {"elastic constant C₁₁": "with a, b and c as the axes of 6.36, 7.92 and 8.32 Å", "elastic constant C₁₂": "with a, b and c as the axes of 6.36, 7.92 and 8.32 Å", "elastic constant C₁₃": "with a, b and c as the axes of 6.36, 7.92 and 8.32 Å", "elastic constant C₃₃": "with a, b and c as the axes of 6.36, 7.92 and 8.32 Å", "elastic constant C₄₄": "with a, b and c as the axes of 6.36, 7.92 and 8.32 Å", "elastic constant C₆₆": "with a, b and c as the axes of 6.36, 7.92 and 8.32 Å"}, "minus_measured": {"bulk modulus": -13.4, "isotropic shear modulus": -6.2, "isotropic Young's modulus": -16.0, "isotropic Poisson's ratio": -0.013, "elastic constant C₁₁": -21.9, "elastic constant C₁₂": -7.2, "elastic constant C₁₃": -13.6, "elastic constant C₃₃": -17.8, "elastic constant C₄₄": -3.2, "elastic constant C₆₆": -8.5}, "vCPU_hours": 4.7, "longest_run": "Our DFT code, RPBE relaxation in a fixed cell for the elastic constants (16 atoms, 792 k-points, 6 steps): 4.3 min on 16 vCPUs (AMD EPYC)"}], "GGAs with dispersion forces": [{"method": "BEEF-vdW", "program": "VASP 6.6.1", "structure_from": "BEEF-vdW", "calculation": "small strains", "values": {"bulk modulus": 41.0, "isotropic shear modulus": 26.0, "isotropic Young's modulus": 64.4, "isotropic Poisson's ratio": 0.238, "elastic constant C₁₁": 66.5, "elastic constant C₁₂": 23.9, "elastic constant C₁₃": 26.3, "elastic constant C₃₃": 77.1, "elastic constant C₄₄": 19.0, "elastic constant C₆₆": 27.5}, "details": {"elastic constant C₁₁": "with a, b and c as the axes of 6.39, 7.90 and 8.29 Å", "elastic constant C₁₂": "with a, b and c as the axes of 6.39, 7.90 and 8.29 Å", "elastic constant C₁₃": "with a, b and c as the axes of 6.39, 7.90 and 8.29 Å", "elastic constant C₃₃": "with a, b and c as the axes of 6.39, 7.90 and 8.29 Å", "elastic constant C₄₄": "with a, b and c as the axes of 6.39, 7.90 and 8.29 Å", "elastic constant C₆₆": "with a, b and c as the axes of 6.39, 7.90 and 8.29 Å"}, "minus_measured": {"bulk modulus": -13.8, "isotropic shear modulus": -6.2, "isotropic Young's modulus": -16.2, "isotropic Poisson's ratio": -0.015, "elastic constant C₁₁": -25.9, "elastic constant C₁₂": -9.0, "elastic constant C₁₃": -12.1, "elastic constant C₃₃": -16.5, "elastic constant C₄₄": -2.6, "elastic constant C₆₆": -8.5}}, {"method": "optB86b-vdW", "program": "VASP 6.6.1", "structure_from": "optB86b-vdW", "calculation": "small strains", "values": {"bulk modulus": 51.2, "isotropic shear modulus": 29.4, "isotropic Young's modulus": 74.0, "isotropic Poisson's ratio": 0.259, "elastic constant C₁₁": 86.2, "elastic constant C₁₂": 32.1, "elastic constant C₁₃": 32.3, "elastic constant C₃₃": 90.1, "elastic constant C₄₄": 19.0, "elastic constant C₆₆": 31.5}, "details": {"elastic constant C₁₁": "with a, b and c as the axes of 6.24, 7.75 and 8.13 Å", "elastic constant C₁₂": "with a, b and c as the axes of 6.24, 7.75 and 8.13 Å", "elastic constant C₁₃": "with a, b and c as the axes of 6.24, 7.75 and 8.13 Å", "elastic constant C₃₃": "with a, b and c as the axes of 6.24, 7.75 and 8.13 Å", "elastic constant C₄₄": "with a, b and c as the axes of 6.24, 7.75 and 8.13 Å", "elastic constant C₆₆": "with a, b and c as the axes of 6.24, 7.75 and 8.13 Å"}, "minus_measured": {"bulk modulus": -3.6, "isotropic shear modulus": -2.8, "isotropic Young's modulus": -6.6, "isotropic Poisson's ratio": 0.006, "elastic constant C₁₁": -6.2, "elastic constant C₁₂": -0.8, "elastic constant C₁₃": -6.1, "elastic constant C₃₃": -3.5, "elastic constant C₄₄": -2.6, "elastic constant C₆₆": -4.5}}, {"method": "optB88-vdW", "program": "VASP 6.6.1", "structure_from": "optB88-vdW", "calculation": "small strains", "values": {"bulk modulus": 48.3, "isotropic shear modulus": 28.2, "isotropic Young's modulus": 70.9, "isotropic Poisson's ratio": 0.256, "elastic constant C₁₁": 78.8, "elastic constant C₁₂": 30.3, "elastic constant C₁₃": 31.1, "elastic constant C₃₃": 86.2, "elastic constant C₄₄": 19.1, "elastic constant C₆₆": 30.1}, "details": {"elastic constant C₁₁": "with a, b and c as the axes of 6.31, 7.79 and 8.18 Å", "elastic constant C₁₂": "with a, b and c as the axes of 6.31, 7.79 and 8.18 Å", "elastic constant C₁₃": "with a, b and c as the axes of 6.31, 7.79 and 8.18 Å", "elastic constant C₃₃": "with a, b and c as the axes of 6.31, 7.79 and 8.18 Å", "elastic constant C₄₄": "with a, b and c as the axes of 6.31, 7.79 and 8.18 Å", "elastic constant C₆₆": "with a, b and c as the axes of 6.31, 7.79 and 8.18 Å"}, "minus_measured": {"bulk modulus": -6.5, "isotropic shear modulus": -4.0, "isotropic Young's modulus": -9.7, "isotropic Poisson's ratio": 0.003, "elastic constant C₁₁": -13.6, "elastic constant C₁₂": -2.6, "elastic constant C₁₃": -7.3, "elastic constant C₃₃": -7.4, "elastic constant C₄₄": -2.5, "elastic constant C₆₆": -5.9}}, {"method": "PBE+D3", "program": "our DFT code", "structure_from": "PBE+D3", "calculation": "small strains", "values": {"bulk modulus": 55.8, "isotropic shear modulus": 30.6, "isotropic Young's modulus": 77.5, "isotropic Poisson's ratio": 0.268, "elastic constant C₁₁": 94.2, "elastic constant C₁₂": 34.6, "elastic constant C₁₃": 35.2, "elastic constant C₃₃": 97.0, "elastic constant C₄₄": 18.5, "elastic constant C₆₆": 33.3}, "details": {"elastic constant C₁₁": "with a, b and c as the axes of 6.17, 7.69 and 8.06 Å", "elastic constant C₁₂": "with a, b and c as the axes of 6.17, 7.69 and 8.06 Å", "elastic constant C₁₃": "with a, b and c as the axes of 6.17, 7.69 and 8.06 Å", "elastic constant C₃₃": "with a, b and c as the axes of 6.17, 7.69 and 8.06 Å", "elastic constant C₄₄": "with a, b and c as the axes of 6.17, 7.69 and 8.06 Å", "elastic constant C₆₆": "with a, b and c as the axes of 6.17, 7.69 and 8.06 Å"}, "minus_measured": {"bulk modulus": 1.0, "isotropic shear modulus": -1.6, "isotropic Young's modulus": -3.1, "isotropic Poisson's ratio": 0.015, "elastic constant C₁₁": 1.8, "elastic constant C₁₂": 1.7, "elastic constant C₁₃": -3.2, "elastic constant C₃₃": 3.4, "elastic constant C₄₄": -3.1, "elastic constant C₆₆": -2.7}, "vCPU_hours": 4.0, "longest_run": "Our DFT code, PBE+D3 relaxation in a fixed cell for the elastic constants (16 atoms, 891 k-points, 5 steps): 2.9 min on 16 vCPUs (AMD EPYC)"}, {"method": "rev-vdW-DF2", "program": "VASP 6.6.1", "structure_from": "rev-vdW-DF2", "calculation": "small strains", "values": {"bulk modulus": 48.8, "isotropic shear modulus": 29.0, "isotropic Young's modulus": 72.6, "isotropic Poisson's ratio": 0.252, "elastic constant C₁₁": 80.6, "elastic constant C₁₂": 29.8, "elastic constant C₁₃": 30.1, "elastic constant C₃₃": 88.3, "elastic constant C₄₄": 19.1, "elastic constant C₆₆": 30.9}, "details": {"elastic constant C₁₁": "with a, b and c as the axes of 6.27, 7.76 and 8.15 Å", "elastic constant C₁₂": "with a, b and c as the axes of 6.27, 7.76 and 8.15 Å", "elastic constant C₁₃": "with a, b and c as the axes of 6.27, 7.76 and 8.15 Å", "elastic constant C₃₃": "with a, b and c as the axes of 6.27, 7.76 and 8.15 Å", "elastic constant C₄₄": "with a, b and c as the axes of 6.27, 7.76 and 8.15 Å", "elastic constant C₆₆": "with a, b and c as the axes of 6.27, 7.76 and 8.15 Å"}, "minus_measured": {"bulk modulus": -6.0, "isotropic shear modulus": -3.2, "isotropic Young's modulus": -8.0, "isotropic Poisson's ratio": -0.001, "elastic constant C₁₁": -11.8, "elastic constant C₁₂": -3.1, "elastic constant C₁₃": -8.3, "elastic constant C₃₃": -5.3, "elastic constant C₄₄": -2.5, "elastic constant C₆₆": -5.1}}, {"method": "revPBE+D3", "program": "our DFT code", "structure_from": "revPBE+D3", "calculation": "small strains", "values": {"bulk modulus": 59.1, "isotropic shear modulus": 30.7, "isotropic Young's modulus": 78.5, "isotropic Poisson's ratio": 0.279, "elastic constant C₁₁": 98.3, "elastic constant C₁₂": 36.8, "elastic constant C₁₃": 37.6, "elastic constant C₃₃": 101, "elastic constant C₄₄": 17.3, "elastic constant C₆₆": 34.2}, "details": {"elastic constant C₁₁": "with a, b and c as the axes of 6.13, 7.64 and 7.99 Å", "elastic constant C₁₂": "with a, b and c as the axes of 6.13, 7.64 and 7.99 Å", "elastic constant C₁₃": "with a, b and c as the axes of 6.13, 7.64 and 7.99 Å", "elastic constant C₃₃": "with a, b and c as the axes of 6.13, 7.64 and 7.99 Å", "elastic constant C₄₄": "with a, b and c as the axes of 6.13, 7.64 and 7.99 Å", "elastic constant C₆₆": "with a, b and c as the axes of 6.13, 7.64 and 7.99 Å"}, "minus_measured": {"bulk modulus": 4.3, "isotropic shear modulus": -1.5, "isotropic Young's modulus": -2.1, "isotropic Poisson's ratio": 0.026, "elastic constant C₁₁": 5.9, "elastic constant C₁₂": 3.9, "elastic constant C₁₃": -0.8, "elastic constant C₃₃": 7, "elastic constant C₄₄": -4.3, "elastic constant C₆₆": -1.8}, "vCPU_hours": 4.0, "longest_run": "Our DFT code, revPBE+D3 relaxation in a fixed cell for the elastic constants (16 atoms, 891 k-points, 6 steps): 2.9 min on 16 vCPUs (AMD EPYC)"}, {"method": "rVV10", "program": "VASP 6.6.1", "structure_from": "rVV10", "calculation": "small strains", "values": {"bulk modulus": 45.9, "isotropic shear modulus": 26.8, "isotropic Young's modulus": 67.2, "isotropic Poisson's ratio": 0.256, "elastic constant C₁₁": 74.5, "elastic constant C₁₂": 28.8, "elastic constant C₁₃": 30.1, "elastic constant C₃₃": 82.4, "elastic constant C₄₄": 18.5, "elastic constant C₆₆": 28.1}, "details": {"elastic constant C₁₁": "with a, b and c as the axes of 6.38, 7.86 and 8.25 Å", "elastic constant C₁₂": "with a, b and c as the axes of 6.38, 7.86 and 8.25 Å", "elastic constant C₁₃": "with a, b and c as the axes of 6.38, 7.86 and 8.25 Å", "elastic constant C₃₃": "with a, b and c as the axes of 6.38, 7.86 and 8.25 Å", "elastic constant C₄₄": "with a, b and c as the axes of 6.38, 7.86 and 8.25 Å", "elastic constant C₆₆": "with a, b and c as the axes of 6.38, 7.86 and 8.25 Å"}, "minus_measured": {"bulk modulus": -8.9, "isotropic shear modulus": -5.4, "isotropic Young's modulus": -13.4, "isotropic Poisson's ratio": 0.003, "elastic constant C₁₁": -17.9, "elastic constant C₁₂": -4.1, "elastic constant C₁₃": -8.3, "elastic constant C₃₃": -11.2, "elastic constant C₄₄": -3.1, "elastic constant C₆₆": -7.9}}, {"method": "vdW-DF-cx", "program": "VASP 6.6.1", "structure_from": "vdW-DF-cx", "calculation": "small strains", "values": {"bulk modulus": 55.4, "isotropic shear modulus": 30.5, "isotropic Young's modulus": 77.4, "isotropic Poisson's ratio": 0.267, "elastic constant C₁₁": 93.5, "elastic constant C₁₂": 34.5, "elastic constant C₁₃": 35.3, "elastic constant C₃₃": 96.1, "elastic constant C₄₄": 18.8, "elastic constant C₆₆": 33.1}, "details": {"elastic constant C₁₁": "with a, b and c as the axes of 6.18, 7.70 and 8.06 Å", "elastic constant C₁₂": "with a, b and c as the axes of 6.18, 7.70 and 8.06 Å", "elastic constant C₁₃": "with a, b and c as the axes of 6.18, 7.70 and 8.06 Å", "elastic constant C₃₃": "with a, b and c as the axes of 6.18, 7.70 and 8.06 Å", "elastic constant C₄₄": "with a, b and c as the axes of 6.18, 7.70 and 8.06 Å", "elastic constant C₆₆": "with a, b and c as the axes of 6.18, 7.70 and 8.06 Å"}, "minus_measured": {"bulk modulus": 0.6, "isotropic shear modulus": -1.7, "isotropic Young's modulus": -3.2, "isotropic Poisson's ratio": 0.014, "elastic constant C₁₁": 1.1, "elastic constant C₁₂": 1.6, "elastic constant C₁₃": -3.1, "elastic constant C₃₃": 2.5, "elastic constant C₄₄": -2.8, "elastic constant C₆₆": -2.9}}, {"method": "vdW-DF2", "program": "VASP 6.6.1", "structure_from": "vdW-DF2", "calculation": "small strains", "values": {"bulk modulus": 29.7, "isotropic shear modulus": 12.0, "isotropic Young's modulus": 31.7, "isotropic Poisson's ratio": 0.322, "elastic constant C₁₁": 37.7, "elastic constant C₁₂": 25.8, "elastic constant C₁₃": 25.8, "elastic constant C₃₃": 37.7, "elastic constant C₄₄": 19.1, "elastic constant C₆₆": 19.1}, "details": {"elastic constant C₁₁": "with a, b and c as the axes of 7.82, 7.82 and 7.82 Å of the calculated Pa-3 cell", "elastic constant C₁₂": "with a, b and c as the axes of 7.82, 7.82 and 7.82 Å of the calculated Pa-3 cell", "elastic constant C₁₃": "with a, b and c as the axes of 7.82, 7.82 and 7.82 Å of the calculated Pa-3 cell", "elastic constant C₃₃": "with a, b and c as the axes of 7.82, 7.82 and 7.82 Å of the calculated Pa-3 cell", "elastic constant C₄₄": "with a, b and c as the axes of 7.82, 7.82 and 7.82 Å of the calculated Pa-3 cell", "elastic constant C₆₆": "with a, b and c as the axes of 7.82, 7.82 and 7.82 Å of the calculated Pa-3 cell"}, "minus_measured": {"bulk modulus": -25.1, "isotropic shear modulus": -20.2, "isotropic Young's modulus": -48.9, "isotropic Poisson's ratio": 0.069}, "notes_on_the_results": {"notes": ["Its relaxed structure has space group Pa-3."]}}, {"method": "vdW-DF3-opt2", "program": "VASP 6.6.1", "structure_from": "vdW-DF3-opt2", "calculation": "small strains", "values": {"bulk modulus": 50.7, "isotropic shear modulus": 29.4, "isotropic Young's modulus": 74.0, "isotropic Poisson's ratio": 0.257, "elastic constant C₁₁": 84.9, "elastic constant C₁₂": 31.1, "elastic constant C₁₃": 32.4, "elastic constant C₃₃": 90.9, "elastic constant C₄₄": 19.2, "elastic constant C₆₆": 31.5}, "details": {"elastic constant C₁₁": "with a, b and c as the axes of 6.25, 7.74 and 8.13 Å", "elastic constant C₁₂": "with a, b and c as the axes of 6.25, 7.74 and 8.13 Å", "elastic constant C₁₃": "with a, b and c as the axes of 6.25, 7.74 and 8.13 Å", "elastic constant C₃₃": "with a, b and c as the axes of 6.25, 7.74 and 8.13 Å", "elastic constant C₄₄": "with a, b and c as the axes of 6.25, 7.74 and 8.13 Å", "elastic constant C₆₆": "with a, b and c as the axes of 6.25, 7.74 and 8.13 Å"}, "minus_measured": {"bulk modulus": -4.1, "isotropic shear modulus": -2.8, "isotropic Young's modulus": -6.6, "isotropic Poisson's ratio": 0.004, "elastic constant C₁₁": -7.5, "elastic constant C₁₂": -1.8, "elastic constant C₁₃": -6.0, "elastic constant C₃₃": -2.7, "elastic constant C₄₄": -2.4, "elastic constant C₆₆": -4.5}}], "meta-GGAs": [{"method": "MS2", "program": "VASP 6.6.1", "structure_from": "MS2", "calculation": "small strains", "values": {"bulk modulus": 57.8, "isotropic shear modulus": 31.8, "isotropic Young's modulus": 80.6, "isotropic Poisson's ratio": 0.267, "elastic constant C₁₁": 102, "elastic constant C₁₂": 34.7, "elastic constant C₁₃": 35.6, "elastic constant C₃₃": 99.2, "elastic constant C₄₄": 18.9, "elastic constant C₆₆": 35.4}, "details": {"elastic constant C₁₁": "with a, b and c as the axes of 6.14, 7.66 and 8.05 Å", "elastic constant C₁₂": "with a, b and c as the axes of 6.14, 7.66 and 8.05 Å", "elastic constant C₁₃": "with a, b and c as the axes of 6.14, 7.66 and 8.05 Å", "elastic constant C₃₃": "with a, b and c as the axes of 6.14, 7.66 and 8.05 Å", "elastic constant C₄₄": "with a, b and c as the axes of 6.14, 7.66 and 8.05 Å", "elastic constant C₆₆": "with a, b and c as the axes of 6.14, 7.66 and 8.05 Å"}, "minus_measured": {"bulk modulus": 3.0, "isotropic shear modulus": -0.4, "isotropic Young's modulus": 0.0, "isotropic Poisson's ratio": 0.014, "elastic constant C₁₁": 10, "elastic constant C₁₂": 1.8, "elastic constant C₁₃": -2.8, "elastic constant C₃₃": 5.6, "elastic constant C₄₄": -2.7, "elastic constant C₆₆": -0.6}}, {"method": "OFR2", "program": "VASP 6.6.1", "structure_from": "OFR2", "calculation": "small strains", "values": {"bulk modulus": 57.5, "isotropic shear modulus": 34.9, "isotropic Young's modulus": 87.1, "isotropic Poisson's ratio": 0.248, "elastic constant C₁₁": 104, "elastic constant C₁₂": 34.9, "elastic constant C₁₃": 34.4, "elastic constant C₃₃": 100, "elastic constant C₄₄": 22.5, "elastic constant C₆₆": 37.1}, "details": {"elastic constant C₁₁": "with a, b and c as the axes of 6.16, 7.66 and 8.05 Å", "elastic constant C₁₂": "with a, b and c as the axes of 6.16, 7.66 and 8.05 Å", "elastic constant C₁₃": "with a, b and c as the axes of 6.16, 7.66 and 8.05 Å", "elastic constant C₃₃": "with a, b and c as the axes of 6.16, 7.66 and 8.05 Å", "elastic constant C₄₄": "with a, b and c as the axes of 6.16, 7.66 and 8.05 Å", "elastic constant C₆₆": "with a, b and c as the axes of 6.16, 7.66 and 8.05 Å"}, "minus_measured": {"bulk modulus": 2.7, "isotropic shear modulus": 2.7, "isotropic Young's modulus": 6.5, "isotropic Poisson's ratio": -0.005, "elastic constant C₁₁": 12, "elastic constant C₁₂": 2.0, "elastic constant C₁₃": -4.0, "elastic constant C₃₃": 6, "elastic constant C₄₄": 0.9, "elastic constant C₆₆": 1.1}}, {"method": "r²SCAN", "program": "our DFT code", "structure_from": "r²SCAN", "calculation": "small strains", "values": {"bulk modulus": 55.3, "isotropic shear modulus": 35.2, "isotropic Young's modulus": 87.0, "isotropic Poisson's ratio": 0.238, "elastic constant C₁₁": 99.4, "elastic constant C₁₂": 32.7, "elastic constant C₁₃": 32.6, "elastic constant C₃₃": 100, "elastic constant C₄₄": 23.2, "elastic constant C₆₆": 37.7}, "details": {"elastic constant C₁₁": "with a, b and c as the axes of 6.22, 7.73 and 8.14 Å", "elastic constant C₁₂": "with a, b and c as the axes of 6.22, 7.73 and 8.14 Å", "elastic constant C₁₃": "with a, b and c as the axes of 6.22, 7.73 and 8.14 Å", "elastic constant C₃₃": "with a, b and c as the axes of 6.22, 7.73 and 8.14 Å", "elastic constant C₄₄": "with a, b and c as the axes of 6.22, 7.73 and 8.14 Å", "elastic constant C₆₆": "with a, b and c as the axes of 6.22, 7.73 and 8.14 Å"}, "minus_measured": {"bulk modulus": 0.5, "isotropic shear modulus": 3.0, "isotropic Young's modulus": 6.4, "isotropic Poisson's ratio": -0.015, "elastic constant C₁₁": 7.0, "elastic constant C₁₂": -0.2, "elastic constant C₁₃": -5.8, "elastic constant C₃₃": 6, "elastic constant C₄₄": 1.6, "elastic constant C₆₆": 1.7}, "vCPU_hours": 2.8, "longest_run": "Our DFT code, r²SCAN relaxation in a fixed cell for the elastic constants (16 atoms, 160 k-points, 5 steps): 2.0 min on 16 vCPUs (Intel Xeon)"}, {"method": "r²SCAN", "program": "VASP 6.6.1", "structure_from": "r²SCAN", "calculation": "small strains", "values": {"bulk modulus": 56.4, "isotropic shear modulus": 35.1, "isotropic Young's modulus": 87.2, "isotropic Poisson's ratio": 0.242, "elastic constant C₁₁": 99.2, "elastic constant C₁₂": 33.4, "elastic constant C₁₃": 33.8, "elastic constant C₃₃": 104, "elastic constant C₄₄": 23.0, "elastic constant C₆₆": 37.6}, "details": {"elastic constant C₁₁": "with a, b and c as the axes of 6.22, 7.74 and 8.14 Å", "elastic constant C₁₂": "with a, b and c as the axes of 6.22, 7.74 and 8.14 Å", "elastic constant C₁₃": "with a, b and c as the axes of 6.22, 7.74 and 8.14 Å", "elastic constant C₃₃": "with a, b and c as the axes of 6.22, 7.74 and 8.14 Å", "elastic constant C₄₄": "with a, b and c as the axes of 6.22, 7.74 and 8.14 Å", "elastic constant C₆₆": "with a, b and c as the axes of 6.22, 7.74 and 8.14 Å"}, "minus_measured": {"bulk modulus": 1.6, "isotropic shear modulus": 2.9, "isotropic Young's modulus": 6.6, "isotropic Poisson's ratio": -0.011, "elastic constant C₁₁": 6.8, "elastic constant C₁₂": 0.5, "elastic constant C₁₃": -4.6, "elastic constant C₃₃": 10, "elastic constant C₄₄": 1.4, "elastic constant C₆₆": 1.6}}, {"method": "r²SCAN+D3", "program": "our DFT code", "structure_from": "r²SCAN+D3", "calculation": "small strains", "values": {"bulk modulus": 58.8, "isotropic shear modulus": 36.3, "isotropic Young's modulus": 90.4, "isotropic Poisson's ratio": 0.244, "elastic constant C₁₁": 106, "elastic constant C₁₂": 34.6, "elastic constant C₁₃": 35.0, "elastic constant C₃₃": 106, "elastic constant C₄₄": 23.0, "elastic constant C₆₆": 39.3}, "details": {"elastic constant C₁₁": "with a, b and c as the axes of 6.17, 7.68 and 8.07 Å", "elastic constant C₁₂": "with a, b and c as the axes of 6.17, 7.68 and 8.07 Å", "elastic constant C₁₃": "with a, b and c as the axes of 6.17, 7.68 and 8.07 Å", "elastic constant C₃₃": "with a, b and c as the axes of 6.17, 7.68 and 8.07 Å", "elastic constant C₄₄": "with a, b and c as the axes of 6.17, 7.68 and 8.07 Å", "elastic constant C₆₆": "with a, b and c as the axes of 6.17, 7.68 and 8.07 Å"}, "minus_measured": {"bulk modulus": 4.0, "isotropic shear modulus": 4.1, "isotropic Young's modulus": 9.8, "isotropic Poisson's ratio": -0.009, "elastic constant C₁₁": 14, "elastic constant C₁₂": 1.7, "elastic constant C₁₃": -3.4, "elastic constant C₃₃": 12, "elastic constant C₄₄": 1.4, "elastic constant C₆₆": 3.3}, "vCPU_hours": 3.0, "longest_run": "Our DFT code, r²SCAN+D3 relaxation in a fixed cell for the elastic constants (16 atoms, 160 k-points, 5 steps): 2.5 min on 16 vCPUs (Intel Xeon)"}, {"method": "r²SCAN+D4", "program": "our DFT code", "structure_from": "r²SCAN+D4", "calculation": "small strains", "values": {"bulk modulus": 57.8, "isotropic shear modulus": 36.0, "isotropic Young's modulus": 89.3, "isotropic Poisson's ratio": 0.242, "elastic constant C₁₁": 104, "elastic constant C₁₂": 34.1, "elastic constant C₁₃": 34.3, "elastic constant C₃₃": 104, "elastic constant C₄₄": 23.2, "elastic constant C₆₆": 38.8}, "details": {"elastic constant C₁₁": "with a, b and c as the axes of 6.19, 7.69 and 8.10 Å", "elastic constant C₁₂": "with a, b and c as the axes of 6.19, 7.69 and 8.10 Å", "elastic constant C₁₃": "with a, b and c as the axes of 6.19, 7.69 and 8.10 Å", "elastic constant C₃₃": "with a, b and c as the axes of 6.19, 7.69 and 8.10 Å", "elastic constant C₄₄": "with a, b and c as the axes of 6.19, 7.69 and 8.10 Å", "elastic constant C₆₆": "with a, b and c as the axes of 6.19, 7.69 and 8.10 Å"}, "minus_measured": {"bulk modulus": 3.0, "isotropic shear modulus": 3.8, "isotropic Young's modulus": 8.7, "isotropic Poisson's ratio": -0.011, "elastic constant C₁₁": 12, "elastic constant C₁₂": 1.2, "elastic constant C₁₃": -4.1, "elastic constant C₃₃": 10, "elastic constant C₄₄": 1.6, "elastic constant C₆₆": 2.8}, "vCPU_hours": 2.5, "longest_run": "Our DFT code, r²SCAN+D4 relaxation in a fixed cell for the elastic constants (16 atoms, 160 k-points, 6 steps): 2.3 min on 16 vCPUs (Intel Xeon)"}, {"method": "r²SCAN+rVV10", "program": "our DFT code", "structure_from": "r²SCAN+rVV10", "calculation": "small strains", "values": {"bulk modulus": 58.6, "isotropic shear modulus": 35.9, "isotropic Young's modulus": 89.4, "isotropic Poisson's ratio": 0.246, "elastic constant C₁₁": 104, "elastic constant C₁₂": 34.7, "elastic constant C₁₃": 35.2, "elastic constant C₃₃": 105, "elastic constant C₄₄": 22.8, "elastic constant C₆₆": 38.8}, "details": {"elastic constant C₁₁": "with a, b and c as the axes of 6.19, 7.69 and 8.09 Å", "elastic constant C₁₂": "with a, b and c as the axes of 6.19, 7.69 and 8.09 Å", "elastic constant C₁₃": "with a, b and c as the axes of 6.19, 7.69 and 8.09 Å", "elastic constant C₃₃": "with a, b and c as the axes of 6.19, 7.69 and 8.09 Å", "elastic constant C₄₄": "with a, b and c as the axes of 6.19, 7.69 and 8.09 Å", "elastic constant C₆₆": "with a, b and c as the axes of 6.19, 7.69 and 8.09 Å"}, "minus_measured": {"bulk modulus": 3.8, "isotropic shear modulus": 3.7, "isotropic Young's modulus": 8.8, "isotropic Poisson's ratio": -0.007, "elastic constant C₁₁": 12, "elastic constant C₁₂": 1.8, "elastic constant C₁₃": -3.2, "elastic constant C₃₃": 11, "elastic constant C₄₄": 1.2, "elastic constant C₆₆": 2.8}, "vCPU_hours": 2.6, "longest_run": "Our DFT code, r²SCAN+rVV10 relaxation in a fixed cell for the elastic constants (16 atoms, 160 k-points, 5 steps): 2.4 min on 16 vCPUs (Intel Xeon)"}, {"method": "SCAN", "program": "VASP 6.6.1", "structure_from": "SCAN", "calculation": "small strains", "values": {"bulk modulus": 56.1, "isotropic shear modulus": 33.4, "isotropic Young's modulus": 83.7, "isotropic Poisson's ratio": 0.251, "elastic constant C₁₁": 98.3, "elastic constant C₁₂": 34.0, "elastic constant C₁₃": 34.6, "elastic constant C₃₃": 101, "elastic constant C₄₄": 21.7, "elastic constant C₆₆": 36.9}, "details": {"elastic constant C₁₁": "with a, b and c as the axes of 6.16, 7.68 and 8.09 Å", "elastic constant C₁₂": "with a, b and c as the axes of 6.16, 7.68 and 8.09 Å", "elastic constant C₁₃": "with a, b and c as the axes of 6.16, 7.68 and 8.09 Å", "elastic constant C₃₃": "with a, b and c as the axes of 6.16, 7.68 and 8.09 Å", "elastic constant C₄₄": "with a, b and c as the axes of 6.16, 7.68 and 8.09 Å", "elastic constant C₆₆": "with a, b and c as the axes of 6.16, 7.68 and 8.09 Å"}, "minus_measured": {"bulk modulus": 1.3, "isotropic shear modulus": 1.2, "isotropic Young's modulus": 3.1, "isotropic Poisson's ratio": -0.002, "elastic constant C₁₁": 5.9, "elastic constant C₁₂": 1.1, "elastic constant C₁₃": -3.8, "elastic constant C₃₃": 7, "elastic constant C₄₄": 0.1, "elastic constant C₆₆": 0.9}}], "hybrid functionals": [{"method": "B3LYP", "program": "our DFT code", "structure_from": "B3LYP", "calculation": "small strains in a hybrid", "notes": ["Our DFT code strained the relaxed crystal in B3LYP. Its stresses are corrected for a coarse k-mesh by runs of r²SCAN."], "values": {"bulk modulus": 43.4, "isotropic shear modulus": 29.5, "isotropic Young's modulus": 72.1, "isotropic Poisson's ratio": 0.223, "elastic constant C₁₁": 68.4, "elastic constant C₁₂": 25.9, "elastic constant C₁₃": 28.1, "elastic constant C₃₃": 81.7, "elastic constant C₄₄": 23.8, "elastic constant C₆₆": 31.1}, "details": {"elastic constant C₁₁": "with a, b and c as the axes of 6.41, 7.89 and 8.33 Å", "elastic constant C₁₂": "with a, b and c as the axes of 6.41, 7.89 and 8.33 Å", "elastic constant C₁₃": "with a, b and c as the axes of 6.41, 7.89 and 8.33 Å", "elastic constant C₃₃": "with a, b and c as the axes of 6.41, 7.89 and 8.33 Å", "elastic constant C₄₄": "with a, b and c as the axes of 6.41, 7.89 and 8.33 Å", "elastic constant C₆₆": "with a, b and c as the axes of 6.41, 7.89 and 8.33 Å"}, "minus_measured": {"bulk modulus": -11.4, "isotropic shear modulus": -2.7, "isotropic Young's modulus": -8.5, "isotropic Poisson's ratio": -0.03, "elastic constant C₁₁": -24.0, "elastic constant C₁₂": -7.0, "elastic constant C₁₃": -10.3, "elastic constant C₃₃": -11.9, "elastic constant C₄₄": 2.2, "elastic constant C₆₆": -4.9}, "vCPU_hours": 10, "longest_run": "Our DFT code, B3LYP relaxation in a fixed cell for the elastic constants (16 atoms, 12 k-points, 4 steps): 6.1 min on 16 vCPUs (Intel Xeon)"}, {"method": "HSE06", "program": "our DFT code", "structure_from": "HSE06", "calculation": "small strains in HSE06", "notes": ["Our DFT code strained the relaxed crystal in HSE06. Its stresses are corrected for a coarse k-mesh by runs of r²SCAN."], "values": {"bulk modulus": 53.5, "isotropic shear modulus": 34.0, "isotropic Young's modulus": 84.1, "isotropic Poisson's ratio": 0.238, "elastic constant C₁₁": 96.4, "elastic constant C₁₂": 32.1, "elastic constant C₁₃": 30.9, "elastic constant C₃₃": 96.2, "elastic constant C₄₄": 22.5, "elastic constant C₆₆": 36.6}, "details": {"elastic constant C₁₁": "with a, b and c as the axes of 6.21, 7.78 and 8.17 Å", "elastic constant C₁₂": "with a, b and c as the axes of 6.21, 7.78 and 8.17 Å", "elastic constant C₁₃": "with a, b and c as the axes of 6.21, 7.78 and 8.17 Å", "elastic constant C₃₃": "with a, b and c as the axes of 6.21, 7.78 and 8.17 Å", "elastic constant C₄₄": "with a, b and c as the axes of 6.21, 7.78 and 8.17 Å", "elastic constant C₆₆": "with a, b and c as the axes of 6.21, 7.78 and 8.17 Å"}, "minus_measured": {"bulk modulus": -1.3, "isotropic shear modulus": 1.8, "isotropic Young's modulus": 3.5, "isotropic Poisson's ratio": -0.015, "elastic constant C₁₁": 4.0, "elastic constant C₁₂": -0.8, "elastic constant C₁₃": -7.5, "elastic constant C₃₃": 2.6, "elastic constant C₄₄": 0.9, "elastic constant C₆₆": 0.6}, "vCPU_hours": 14, "longest_run": "Our DFT code, HSE06 relaxation in a fixed cell for the elastic constants (16 atoms, 16 k-points, 5 steps): 8.9 min on 16 vCPUs (Intel Xeon)"}, {"method": "HSE06+D3", "program": "our DFT code", "structure_from": "HSE06+D3", "calculation": "small strains in HSE06", "notes": ["Our DFT code strained the relaxed crystal in HSE06+D3. Its stresses are corrected for a coarse k-mesh by runs of r²SCAN+rVV10."], "values": {"bulk modulus": 63.2, "isotropic shear modulus": 37.0, "isotropic Young's modulus": 92.9, "isotropic Poisson's ratio": 0.255, "elastic constant C₁₁": 113, "elastic constant C₁₂": 37.4, "elastic constant C₁₃": 37.7, "elastic constant C₃₃": 110, "elastic constant C₄₄": 22.1, "elastic constant C₆₆": 41.0}, "details": {"elastic constant C₁₁": "with a, b and c as the axes of 6.09, 7.64 and 8.00 Å", "elastic constant C₁₂": "with a, b and c as the axes of 6.09, 7.64 and 8.00 Å", "elastic constant C₁₃": "with a, b and c as the axes of 6.09, 7.64 and 8.00 Å", "elastic constant C₃₃": "with a, b and c as the axes of 6.09, 7.64 and 8.00 Å", "elastic constant C₄₄": "with a, b and c as the axes of 6.09, 7.64 and 8.00 Å", "elastic constant C₆₆": "with a, b and c as the axes of 6.09, 7.64 and 8.00 Å"}, "minus_measured": {"bulk modulus": 8.4, "isotropic shear modulus": 4.8, "isotropic Young's modulus": 12.3, "isotropic Poisson's ratio": 0.002, "elastic constant C₁₁": 21, "elastic constant C₁₂": 4.5, "elastic constant C₁₃": -0.7, "elastic constant C₃₃": 16, "elastic constant C₄₄": 0.5, "elastic constant C₆₆": 5.0}, "vCPU_hours": 14, "longest_run": "Our DFT code, HSE06+D3 relaxation in a fixed cell for the elastic constants (16 atoms, 16 k-points, 6 steps): 8.6 min on 16 vCPUs (AMD EPYC)"}, {"method": "HSEsol", "program": "our DFT code", "structure_from": "HSEsol", "calculation": "small strains in a hybrid", "notes": ["Our DFT code strained the relaxed crystal in HSEsol. Its stresses are corrected for a coarse k-mesh by runs of r²SCAN."], "values": {"bulk modulus": 59.5, "isotropic shear modulus": 36.7, "isotropic Young's modulus": 91.4, "isotropic Poisson's ratio": 0.244, "elastic constant C₁₁": 108, "elastic constant C₁₂": 35.1, "elastic constant C₁₃": 34.7, "elastic constant C₃₃": 106, "elastic constant C₄₄": 23.5, "elastic constant C₆₆": 39.7}, "details": {"elastic constant C₁₁": "with a, b and c as the axes of 6.13, 7.69 and 8.07 Å", "elastic constant C₁₂": "with a, b and c as the axes of 6.13, 7.69 and 8.07 Å", "elastic constant C₁₃": "with a, b and c as the axes of 6.13, 7.69 and 8.07 Å", "elastic constant C₃₃": "with a, b and c as the axes of 6.13, 7.69 and 8.07 Å", "elastic constant C₄₄": "with a, b and c as the axes of 6.13, 7.69 and 8.07 Å", "elastic constant C₆₆": "with a, b and c as the axes of 6.13, 7.69 and 8.07 Å"}, "minus_measured": {"bulk modulus": 4.7, "isotropic shear modulus": 4.5, "isotropic Young's modulus": 10.8, "isotropic Poisson's ratio": -0.009, "elastic constant C₁₁": 16, "elastic constant C₁₂": 2.2, "elastic constant C₁₃": -3.7, "elastic constant C₃₃": 12, "elastic constant C₄₄": 1.9, "elastic constant C₆₆": 3.7}, "vCPU_hours": 12, "longest_run": "Our DFT code, HSEsol relaxation in a fixed cell for the elastic constants (16 atoms, 16 k-points, 6 steps): 7.8 min on 16 vCPUs (AMD EPYC)"}, {"method": "PBE0", "program": "our DFT code", "structure_from": "PBE0", "calculation": "small strains in a hybrid", "notes": ["Our DFT code strained the relaxed crystal in PBE0. Its stresses are corrected for a coarse k-mesh by runs of r²SCAN."], "values": {"bulk modulus": 54.7, "isotropic shear modulus": 34.9, "isotropic Young's modulus": 86.4, "isotropic Poisson's ratio": 0.237, "elastic constant C₁₁": 98.6, "elastic constant C₁₂": 32.6, "elastic constant C₁₃": 31.6, "elastic constant C₃₃": 98.6, "elastic constant C₄₄": 23.3, "elastic constant C₆₆": 37.6}, "details": {"elastic constant C₁₁": "with a, b and c as the axes of 6.21, 7.77 and 8.16 Å", "elastic constant C₁₂": "with a, b and c as the axes of 6.21, 7.77 and 8.16 Å", "elastic constant C₁₃": "with a, b and c as the axes of 6.21, 7.77 and 8.16 Å", "elastic constant C₃₃": "with a, b and c as the axes of 6.21, 7.77 and 8.16 Å", "elastic constant C₄₄": "with a, b and c as the axes of 6.21, 7.77 and 8.16 Å", "elastic constant C₆₆": "with a, b and c as the axes of 6.21, 7.77 and 8.16 Å"}, "minus_measured": {"bulk modulus": -0.1, "isotropic shear modulus": 2.7, "isotropic Young's modulus": 5.8, "isotropic Poisson's ratio": -0.016, "elastic constant C₁₁": 6.2, "elastic constant C₁₂": -0.3, "elastic constant C₁₃": -6.8, "elastic constant C₃₃": 5.0, "elastic constant C₄₄": 1.7, "elastic constant C₆₆": 1.6}, "vCPU_hours": 13, "longest_run": "Our DFT code, PBE0 relaxation in a fixed cell for the elastic constants (16 atoms, 16 k-points, 7 steps): 8.4 min on 16 vCPUs (AMD EPYC)"}, {"method": "r²SCAN0", "program": "our DFT code", "structure_from": "r²SCAN0", "calculation": "small strains in a hybrid", "notes": ["Our DFT code strained the relaxed crystal in r²SCAN0. Its stresses are corrected for a coarse k-mesh by runs of r²SCAN."], "values": {"bulk modulus": 58.6, "isotropic shear modulus": 38.5, "isotropic Young's modulus": 94.7, "isotropic Poisson's ratio": 0.231, "elastic constant C₁₁": 109, "elastic constant C₁₂": 34.3, "elastic constant C₁₃": 33.4, "elastic constant C₃₃": 106, "elastic constant C₄₄": 25.4, "elastic constant C₆₆": 41.6}, "details": {"elastic constant C₁₁": "with a, b and c as the axes of 6.18, 7.74 and 8.13 Å", "elastic constant C₁₂": "with a, b and c as the axes of 6.18, 7.74 and 8.13 Å", "elastic constant C₁₃": "with a, b and c as the axes of 6.18, 7.74 and 8.13 Å", "elastic constant C₃₃": "with a, b and c as the axes of 6.18, 7.74 and 8.13 Å", "elastic constant C₄₄": "with a, b and c as the axes of 6.18, 7.74 and 8.13 Å", "elastic constant C₆₆": "with a, b and c as the axes of 6.18, 7.74 and 8.13 Å"}, "minus_measured": {"bulk modulus": 3.8, "isotropic shear modulus": 6.3, "isotropic Young's modulus": 14.1, "isotropic Poisson's ratio": -0.022, "elastic constant C₁₁": 17, "elastic constant C₁₂": 1.4, "elastic constant C₁₃": -5.0, "elastic constant C₃₃": 12, "elastic constant C₄₄": 3.8, "elastic constant C₆₆": 5.6}, "vCPU_hours": 17, "longest_run": "Our DFT code, r²SCAN0 relaxation in a fixed cell for the elastic constants (16 atoms, 16 k-points, 5 steps): 17 min on 16 vCPUs (Intel Xeon)"}, {"method": "r²SCANh", "program": "our DFT code", "structure_from": "r²SCANh", "calculation": "small strains in a hybrid", "notes": ["Our DFT code strained the relaxed crystal in r²SCANh. Its stresses are corrected for a coarse k-mesh by runs of r²SCAN."], "values": {"bulk modulus": 56.8, "isotropic shear modulus": 36.9, "isotropic Young's modulus": 90.9, "isotropic Poisson's ratio": 0.233, "elastic constant C₁₁": 104, "elastic constant C₁₂": 33.1, "elastic constant C₁₃": 32.7, "elastic constant C₃₃": 103, "elastic constant C₄₄": 24.2, "elastic constant C₆₆": 39.6}, "details": {"elastic constant C₁₁": "with a, b and c as the axes of 6.20, 7.74 and 8.13 Å", "elastic constant C₁₂": "with a, b and c as the axes of 6.20, 7.74 and 8.13 Å", "elastic constant C₁₃": "with a, b and c as the axes of 6.20, 7.74 and 8.13 Å", "elastic constant C₃₃": "with a, b and c as the axes of 6.20, 7.74 and 8.13 Å", "elastic constant C₄₄": "with a, b and c as the axes of 6.20, 7.74 and 8.13 Å", "elastic constant C₆₆": "with a, b and c as the axes of 6.20, 7.74 and 8.13 Å"}, "minus_measured": {"bulk modulus": 2.0, "isotropic shear modulus": 4.7, "isotropic Young's modulus": 10.3, "isotropic Poisson's ratio": -0.02, "elastic constant C₁₁": 12, "elastic constant C₁₂": 0.2, "elastic constant C₁₃": -5.7, "elastic constant C₃₃": 9, "elastic constant C₄₄": 2.6, "elastic constant C₆₆": 3.6}, "vCPU_hours": 12, "longest_run": "Our DFT code, r²SCANh relaxation in a fixed cell for the elastic constants (16 atoms, 16 k-points, 5 steps): 7.5 min on 16 vCPUs (AMD EPYC)"}]}, "without_a_value": [{"methods": ["small strains, on LAK in VASP"], "why": "It ran, and gave no value of this that we count. Its report says: Stiffness: no reliable result. Two cells with opposite strains lie on average 0.06 meV per atom lower than they would if their stress were linear in the strain, so the stresses give no reliable elastic constants. That happens where the atoms are about to shift off their places, and any strain of that kind tips them."}]}